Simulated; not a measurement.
{"formula": "Mg2Si", "space_group": "Fm-3m", "property": "formation and cohesive energy", "units": {"formation energy": "eV per atom", "cohesive energy": "eV per atom"}, "notes": ["A measured enthalpy of formation is usually for about 298 K, and from the elements in their standard states. It includes zero-point motion and the heat that the compound and its elements take up from 0 K, which a calculated formation energy leaves out.", "The measured volume is a single paper's, mostly at room temperature, and other papers' can differ from it by 1 or 2%.", "The starting structure is a measured one from the Crystallography Open Database, with 3 atoms in the primitive cell.", "A method without structure_from relaxed the crystal itself. Its time sums all of its runs on this crystal, with any search of magnetic orders. A method with structure_from starts from that ground state, whose runs its time leaves out, and so does one with relaxed_again_from, which then relaxes the crystal by its own method. Runs on elements and free atoms, which many crystals share, are mostly left out too. Machines differ, so like runs' times can differ severalfold. K-points are counted before symmetry."], "measured": [{"quantity": "enthalpy of formation", "value": -0.23, "conditions": "roughly, taken here to be of the form with space group Fm-3m", "source": "quoted by Jund et al., arXiv:1309.7246, 2013"}, {"quantity": "cohesive energy", "value": 2.8, "conditions": "as an enthalpy, which we made from the first enthalpy of formation above and the elements' measured enthalpies of atomisation at 298 K", "source": "for the elements, Cox et al., CODATA Key Values for Thermodynamics, 1989", "remark": "Vibrations, and the free atoms' spin–orbit coupling, usually put such a value below the cohesive energy that is calculated without them, most of all with light or with heavy elements."}], "calculated": {"learned potentials": [{"method": "MACE-MPA-0 (a learned potential that was trained on PBE), at its own relaxed structure and not DFT's", "program": "UPET 0.3.1; MACE 0.3.16; ASE 3.30", "values": {"formation energy": -0.112}, "minus_measured": {"formation energy": 0.118}, "vCPU_hours": 0.33, "longest_run": "The learned potentials MACE-MPA-0, PET-MAD, PET-OMat and PET-OMATPES, relaxation in each (28 atoms): 37 s on 4 vCPUs (AMD EPYC)", "time_is_shared_with": ["PET-MAD", "PET-OMATPES", "PET-OMat"]}, {"method": "PET-MAD (a learned potential that was trained on r²SCAN), at its own relaxed structure and not DFT's", "program": "UPET 0.3.1; MACE 0.3.16; ASE 3.30", "values": {"formation energy": -0.207}, "minus_measured": {"formation energy": 0.023}, "vCPU_hours": 0.33, "longest_run": "The learned potentials MACE-MPA-0, PET-MAD, PET-OMat and PET-OMATPES, relaxation in each (28 atoms): 37 s on 4 vCPUs (AMD EPYC)", "time_is_shared_with": ["PET-OMATPES", "PET-OMat", "MACE-MPA-0"]}, {"method": "PET-OMat (a learned potential that was trained on PBE), at its own relaxed structure and not DFT's", "program": "UPET 0.3.1; MACE 0.3.16; ASE 3.30", "values": {"formation energy": -0.148}, "minus_measured": {"formation energy": 0.082}, "vCPU_hours": 0.33, "longest_run": "The learned potentials MACE-MPA-0, PET-MAD, PET-OMat and PET-OMATPES, relaxation in each (28 atoms): 37 s on 4 vCPUs (AMD EPYC)", "time_is_shared_with": ["PET-MAD", "PET-OMATPES", "MACE-MPA-0"]}, {"method": "PET-OMATPES (a learned potential that was trained on r²SCAN), at its own relaxed structure and not DFT's", "program": "UPET 0.3.1; MACE 0.3.16; ASE 3.30", "values": {"formation energy": -0.203}, "minus_measured": {"formation energy": 0.027}, "vCPU_hours": 0.33, "longest_run": "The learned potentials MACE-MPA-0, PET-MAD, PET-OMat and PET-OMATPES, relaxation in each (28 atoms): 37 s on 4 vCPUs (AMD EPYC)", "time_is_shared_with": ["PET-MAD", "PET-OMat", "MACE-MPA-0"]}], "the local density approximation": [{"method": "LDA", "program": "our DFT code", "notes": ["Its PAW files were made for PBE, and in tests two programs' LDA formation energies typically differed by 0.01 eV per atom, and by 0.02 in oxides."], "values": {"formation energy": -0.172}, "minus_measured": {"formation energy": 0.058}, "volume_above_measured_percent": -4.2, "vCPU_hours": 0.01, "longest_run": "Our DFT code, LDA relaxation (3 atoms, 7×7×7 k-mesh, 4 steps): 2 s on 4 vCPUs (Intel Xeon)"}], "GGAs": [{"method": "AM05", "program": "VASP 6.6.1", "values": {"formation energy": -0.117}, "minus_measured": {"formation energy": 0.113}, "volume_above_measured_percent": -1.0}, {"method": "BLYP", "program": "our DFT code", "values": {"formation energy": -0.243}, "minus_measured": {"formation energy": -0.013}, "volume_above_measured_percent": 3.0, "vCPU_hours": 0.032, "longest_run": "Our DFT code, BLYP relaxation (3 atoms, 7×7×7 k-mesh, 4 steps): 16 s on 4 vCPUs (Intel Xeon)"}, {"method": "PBE", "program": "VASP 6.6.1", "values": {"formation energy": -0.155}, "minus_measured": {"formation energy": 0.075}, "volume_above_measured_percent": 0.9}, {"method": "PBE", "program": "our DFT code", "values": {"formation energy": -0.158}, "minus_measured": {"formation energy": 0.072}, "volume_above_measured_percent": 0.7, "vCPU_hours": 0.012, "longest_run": "Our DFT code, PBE single point (3 atoms, 5×5×5 k-mesh, spin-polarised): 2 s on 4 vCPUs (AMD EPYC)"}, {"method": "PBEsol", "program": "our DFT code", "values": {"formation energy": -0.156}, "minus_measured": {"formation energy": 0.074}, "volume_above_measured_percent": -1.2, "vCPU_hours": 0.012, "longest_run": "Our DFT code, PBEsol single point (3 atoms, 6×6×6 k-mesh, light settings): 3 s on 4 vCPUs (Intel Xeon)"}, {"method": "PBEsol", "program": "VASP 6.6.1", "values": {"formation energy": -0.154}, "minus_measured": {"formation energy": 0.076}, "volume_above_measured_percent": -1.1}, {"method": "revPBE", "program": "our DFT code", "values": {"formation energy": -0.156}, "minus_measured": {"formation energy": 0.074}, "volume_above_measured_percent": 2.8, "vCPU_hours": 0.01, "longest_run": "Our DFT code, revPBE relaxation (3 atoms, 7×7×7 k-mesh, 4 steps): 2 s on 4 vCPUs (Intel Xeon)"}, {"method": "RPBE", "program": "our DFT code", "values": {"formation energy": -0.154}, "minus_measured": {"formation energy": 0.076}, "volume_above_measured_percent": 3.3, "vCPU_hours": 0.0078, "longest_run": "Our DFT code, RPBE relaxation (3 atoms, 7×7×7 k-mesh, 5 steps): 2 s on 4 vCPUs (Intel Xeon)"}], "GGAs with dispersion forces": [{"method": "BEEF-vdW", "program": "VASP 6.6.1", "values": {"formation energy": -0.134}, "minus_measured": {"formation energy": 0.096}, "volume_above_measured_percent": 0.8}, {"method": "optB86b-vdW", "program": "VASP 6.6.1", "values": {"formation energy": -0.176}, "minus_measured": {"formation energy": 0.054}, "volume_above_measured_percent": -0.4}, {"method": "optB88-vdW", "program": "VASP 6.6.1", "values": {"formation energy": -0.21}, "minus_measured": {"formation energy": 0.02}, "volume_above_measured_percent": 0.0}, {"method": "PBE+D3", "program": "our DFT code", "values": {"formation energy": -0.161}, "minus_measured": {"formation energy": 0.069}, "volume_above_measured_percent": -3.6, "vCPU_hours": 0.012, "longest_run": "Our DFT code, PBE+D3 relaxation (3 atoms, 7×7×7 k-mesh, 4 steps): 2 s on 4 vCPUs (AMD EPYC)"}, {"method": "rev-vdW-DF2", "program": "VASP 6.6.1", "values": {"formation energy": -0.171}, "minus_measured": {"formation energy": 0.059}, "volume_above_measured_percent": -0.3}, {"method": "revPBE+D3", "program": "our DFT code", "values": {"formation energy": -0.158}, "minus_measured": {"formation energy": 0.072}, "volume_above_measured_percent": -5.5, "vCPU_hours": 0.019, "longest_run": "Our DFT code, revPBE+D3 single point with band energies (3 atoms, 7×7×7 k-mesh, bands at 17 k-points): 6 s on 4 vCPUs (Intel Xeon)"}, {"method": "rVV10", "program": "VASP 6.6.1", "values": {"formation energy": -0.129}, "minus_measured": {"formation energy": 0.101}, "volume_above_measured_percent": 0.4}, {"method": "vdW-DF-cx", "program": "VASP 6.6.1", "values": {"formation energy": -0.168}, "minus_measured": {"formation energy": 0.062}, "volume_above_measured_percent": 0.0}, {"method": "vdW-DF2", "program": "VASP 6.6.1", "values": {"formation energy": -0.185}, "minus_measured": {"formation energy": 0.045}, "volume_above_measured_percent": 2.8}, {"method": "vdW-DF3-opt2", "program": "VASP 6.6.1", "values": {"formation energy": -0.169}, "minus_measured": {"formation energy": 0.061}, "volume_above_measured_percent": -0.8}, {"method": "BEEF-vdW, with its ensemble's spread", "program": "VASP 6.6.1", "relaxed_again_from": "r²SCAN", "uncertainty_of_the_calculation": {"formation energy": 0.12}, "values": {"formation energy": -0.134}, "minus_measured": {"formation energy": 0.096}}], "meta-GGAs": [{"method": "LAK", "program": "VASP 6.6.1", "values": {"formation energy": -0.147}, "minus_measured": {"formation energy": 0.083}, "volume_above_measured_percent": -1.7}, {"method": "MS2", "program": "VASP 6.6.1", "values": {"formation energy": -0.151}, "minus_measured": {"formation energy": 0.079}, "volume_above_measured_percent": -1.8}, {"method": "OFR2", "program": "VASP 6.6.1", "notes": ["In our tests this functional took one or more elements, which it isn't run on, to energies that seem too low by over 0.1 eV per atom. A compound could do the same."], "values": {"formation energy": -0.174}, "minus_measured": {"formation energy": 0.056}, "volume_above_measured_percent": -2.3}, {"method": "revTPSS", "program": "VASP 6.6.1", "notes": ["In our tests this functional took one or more elements, which it isn't run on, to energies that seem too low by over 0.1 eV per atom. A compound could do the same."], "values": {"formation energy": -0.167}, "minus_measured": {"formation energy": 0.063}, "volume_above_measured_percent": -0.5}, {"method": "r²SCAN", "program": "our DFT code", "values": {"formation energy": -0.204, "cohesive energy": 2.9}, "minus_measured": {"formation energy": 0.026, "cohesive energy": 0.1}, "volume_above_measured_percent": -0.6, "vCPU_hours": 0.013, "longest_run": "Our DFT code, r²SCAN single point (3 atoms, 5×5×5 k-mesh, spin-polarised): 2 s on 4 vCPUs (AMD EPYC 9R45)"}, {"method": "r²SCAN", "program": "VASP 6.6.1", "values": {"formation energy": -0.203, "cohesive energy": 2.9}, "minus_measured": {"formation energy": 0.027, "cohesive energy": 0.1}, "volume_above_measured_percent": -1.1}, {"method": "r²SCAN", "program": "ABINIT 10.8.3", "values": {"formation energy": -0.2}, "minus_measured": {"formation energy": 0.03}, "volume_above_measured_percent": -0.4}, {"method": "r²SCAN+D3", "program": "our DFT code", "values": {"formation energy": -0.206}, "minus_measured": {"formation energy": 0.024}, "volume_above_measured_percent": -2.4, "vCPU_hours": 0.028, "longest_run": "Our DFT code, r²SCAN+D3 single point with band energies (3 atoms, 7×7×7 k-mesh, bands at 17 k-points): 8 s on 4 vCPUs (Intel Xeon)"}, {"method": "r²SCAN+D4", "program": "our DFT code", "values": {"formation energy": -0.223}, "minus_measured": {"formation energy": 0.007}, "volume_above_measured_percent": -1.5, "vCPU_hours": 0.014, "longest_run": "Our DFT code, r²SCAN+D4 relaxation (3 atoms, 7×7×7 k-mesh, 4 steps): 4 s on 4 vCPUs (Intel Xeon)"}, {"method": "r²SCAN+rVV10", "program": "our DFT code", "values": {"formation energy": -0.2, "cohesive energy": 3.02}, "minus_measured": {"formation energy": 0.03, "cohesive energy": 0.22}, "volume_above_measured_percent": -1.1, "vCPU_hours": 0.041, "longest_run": "Our DFT code, r²SCAN+rVV10 single point with band energies (3 atoms, 7×7×7 k-mesh, bands at 73 k-points): 15 s on 4 vCPUs (Intel Xeon)"}, {"method": "r²SCAN-L", "program": "VASP 6.6.1", "notes": ["In our tests this functional took one or more elements, which it isn't run on, to energies that seem too low by over 0.1 eV per atom. A compound could do the same."], "values": {"formation energy": -0.19}, "minus_measured": {"formation energy": 0.04}, "volume_above_measured_percent": -2.9}, {"method": "SCAN", "program": "VASP 6.6.1", "values": {"formation energy": -0.193}, "minus_measured": {"formation energy": 0.037}, "volume_above_measured_percent": -1.7}], "hybrid functionals": [{"method": "B3LYP", "program": "our DFT code", "values": {"formation energy": -0.272}, "minus_measured": {"formation energy": -0.042}, "volume_above_measured_percent": 0.6, "vCPU_hours": 0.15, "longest_run": "Our DFT code, B3LYP relaxation (3 atoms, 5×5×5 k-mesh, 4 steps): 23 s on 16 vCPUs (Intel Xeon)"}, {"method": "HSE06", "program": "our DFT code", "values": {"formation energy": -0.19}, "minus_measured": {"formation energy": 0.04}, "volume_above_measured_percent": -0.6, "vCPU_hours": 0.056, "longest_run": "Our DFT code, HSE06 single point with band energies (3 atoms, 6×6×6 k-mesh, bands at 1 k-point): 5 s on 16 vCPUs (Intel Xeon)"}, {"method": "HSE06", "program": "VASP 6.6.1", "values": {"formation energy": -0.187}, "minus_measured": {"formation energy": 0.043}, "volume_above_measured_percent": -0.8}, {"method": "HSE06+D3", "program": "our DFT code", "values": {"formation energy": -0.2}, "minus_measured": {"formation energy": 0.03}, "volume_above_measured_percent": -5.5, "vCPU_hours": 0.098, "longest_run": "Our DFT code, HSE06+D3 relaxation (3 atoms, 5×5×5 k-mesh, 4 steps): 12 s on 16 vCPUs (Intel Xeon)"}, {"method": "HSEsol", "program": "our DFT code", "values": {"formation energy": -0.187}, "minus_measured": {"formation energy": 0.043}, "volume_above_measured_percent": -1.9, "vCPU_hours": 0.068, "longest_run": "Our DFT code, HSEsol relaxation (3 atoms, 5×5×5 k-mesh, 4 steps): 9 s on 16 vCPUs (Intel Xeon)"}, {"method": "PBE0", "program": "our DFT code", "values": {"formation energy": -0.198}, "minus_measured": {"formation energy": 0.032}, "volume_above_measured_percent": -0.9, "vCPU_hours": 0.069, "longest_run": "Our DFT code, PBE0 relaxation (3 atoms, 5×5×5 k-mesh, 3 steps): 6 s on 16 vCPUs (Intel Xeon)"}, {"method": "r²SCAN0", "program": "our DFT code", "values": {"formation energy": -0.219}, "minus_measured": {"formation energy": 0.011}, "volume_above_measured_percent": -1.2, "vCPU_hours": 0.099, "longest_run": "Our DFT code, r²SCAN0 relaxation (3 atoms, 5×5×5 k-mesh, 4 steps): 10 s on 16 vCPUs (Intel Xeon)"}, {"method": "r²SCANh", "program": "our DFT code", "values": {"formation energy": -0.211}, "minus_measured": {"formation energy": 0.019}, "volume_above_measured_percent": -0.9, "vCPU_hours": 0.11, "longest_run": "Our DFT code, r²SCANh single point with band energies (3 atoms, 6×6×6 k-mesh, bands at 1 k-point): 13 s on 16 vCPUs (Intel Xeon)"}], "the RPA": [{"method": "RPA", "program": "VASP 6.6.1", "structure_from": "r²SCAN", "uncertainty_of_the_calculation": {"formation energy": 0.03, "cohesive energy": 0.05}, "notes": ["The RPA's orbitals, r²SCAN's and not PBEsol's, were chosen here partly because they matched measured energies and volumes slightly better, in tests that may have included this crystal."], "values": {"formation energy": -0.22, "cohesive energy": 2.62}, "minus_measured": {"formation energy": 0.01, "cohesive energy": -0.18}}], "quantum Monte Carlo and coupled clusters": [{"method": "AFQMC", "program": "Our DFT code; VASP 6.6.1", "structure_from": "r²SCAN", "uncertainty_of_the_calculation": {"cohesive energy": 0.06}, "notes": ["Our DFT code calculated the energy by auxiliary-field quantum Monte Carlo (AFQMC) for the structure that r²SCAN relaxed, in a supercell of 12 atoms at one k-point, with a basis made from PBEsol's orbitals. VASP carried it to the infinite crystal by the random-phase approximation (RPA) on Hartree–Fock orbitals."], "values": {"cohesive energy": 2.83}, "minus_measured": {"cohesive energy": 0.03}}]}, "without_a_value": [{"methods": ["diffusion Monte Carlo on cohesion, on r²SCAN in our DFT code, using Quantum ESPRESSO 7.5 only for DFT steps"], "why": "It gave no result. The calculation failed on Mg₂Si in Fm-3m. It has almost no gap in LDA, whose orbitals this tool takes, and the tool is set up only for a clear one."}]}